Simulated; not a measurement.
{"formula": "BaTiO3", "space_group": "P4mm", "property": "cell", "units": {"volume": "Å³ per atom", "a": "Å", "c": "Å"}, "notes": ["The measured volume is a single paper's, mostly at room temperature, and other papers' can differ from it by 1 or 2%.", "A calculated cell leaves out zero-point and thermal expansion, unless its method names them.", "The starting structure is a measured one from the Crystallography Open Database, with 5 atoms in the primitive cell.", "A method without structure_from relaxed the crystal itself. Its time sums all of its runs on this crystal, with any search of magnetic orders. A method with structure_from starts from that ground state, whose runs its time leaves out, and so does one with relaxed_again_from, which then relaxes the crystal by its own method. Runs on elements and free atoms, which many crystals share, are mostly left out too. Machines differ, so like runs' times can differ severalfold. K-points are counted before symmetry."], "measured": [{"quantity": "volume", "value": 12.81, "conditions": "at 298 K", "source": "Aimi et al., Journal of the Ceramic Society of Japan, 2020; COD 1559964"}, {"quantity": "a", "value": 3.99, "conditions": "at 298 K", "source": "Aimi et al., Journal of the Ceramic Society of Japan, 2020; COD 1559964"}, {"quantity": "c", "value": 4.023, "conditions": "at 298 K", "source": "Aimi et al., Journal of the Ceramic Society of Japan, 2020; COD 1559964"}], "calculated": {"the local density approximation": [{"method": "LDA", "program": "our DFT code", "values": {"volume": 12.26, "a": 3.926, "c": 3.975}, "minus_measured": {"volume": -0.55, "a": -0.064, "c": -0.048}, "volume_above_measured_percent": -4.3, "vCPU_hours": 0.038, "longest_run": "Our DFT code, LDA relaxation (5 atoms, 588 k-points, 8 steps): 14 s on 4 vCPUs (AMD EPYC)"}], "GGAs": [{"method": "AM05", "program": "VASP 6.6.1", "values": {"volume": 12.78, "a": 3.955, "c": 4.086}, "minus_measured": {"volume": -0.03, "a": -0.035, "c": 0.063}, "volume_above_measured_percent": -0.2}, {"method": "BLYP", "program": "our DFT code", "values": {"volume": 14.39, "a": 3.97, "c": 4.567}, "minus_measured": {"volume": 1.58, "a": -0.02, "c": 0.544}, "volume_above_measured_percent": 12.4, "vCPU_hours": 0.044, "longest_run": "Our DFT code, BLYP relaxation (5 atoms, 128 k-points, 17 steps): 27 s on 4 vCPUs (Intel Xeon)"}, {"method": "PBE", "program": "VASP 6.6.1", "values": {"volume": 13.33, "a": 3.989, "c": 4.19}, "minus_measured": {"volume": 0.52, "a": -0.001, "c": 0.167}, "volume_above_measured_percent": 4.1}, {"method": "PBE", "program": "our DFT code", "values": {"volume": 13.35, "a": 3.985, "c": 4.202}, "minus_measured": {"volume": 0.54, "a": -0.005, "c": 0.179}, "volume_above_measured_percent": 4.2, "vCPU_hours": 0.017, "longest_run": "Our DFT code, PBE relaxation (5 atoms, 128 k-points, 9 steps): 7 s on 4 vCPUs (AMD EPYC)"}, {"method": "PBEsol", "program": "our DFT code", "values": {"volume": 12.66, "a": 3.956, "c": 4.044}, "minus_measured": {"volume": -0.15, "a": -0.034, "c": 0.021}, "volume_above_measured_percent": -1.2, "vCPU_hours": 0.04, "longest_run": "Our DFT code, PBEsol relaxation (5 atoms, 588 k-points, 6 steps): 11 s on 4 vCPUs (AMD EPYC)"}, {"method": "PBEsol", "program": "VASP 6.6.1", "values": {"volume": 12.66, "a": 3.956, "c": 4.046}, "minus_measured": {"volume": -0.15, "a": -0.034, "c": 0.023}, "volume_above_measured_percent": -1.1}, {"method": "revPBE", "program": "our DFT code", "values": {"volume": 13.85, "a": 3.992, "c": 4.346}, "minus_measured": {"volume": 1.04, "a": 0.002, "c": 0.323}, "volume_above_measured_percent": 8.1, "vCPU_hours": 0.031, "longest_run": "Our DFT code, revPBE relaxation (5 atoms, 128 k-points, 10 steps): 16 s on 4 vCPUs (Intel Xeon)"}, {"method": "RPBE", "program": "our DFT code", "values": {"volume": 14.13, "a": 3.986, "c": 4.447}, "minus_measured": {"volume": 1.32, "a": -0.004, "c": 0.424}, "volume_above_measured_percent": 10.3, "vCPU_hours": 0.029, "longest_run": "Our DFT code, RPBE relaxation (5 atoms, 128 k-points, 14 steps): 11 s on 4 vCPUs (AMD EPYC)"}], "GGAs with dispersion forces": [{"method": "BEEF-vdW", "program": "VASP 6.6.1", "values": {"volume": 13.56, "a": 3.993, "c": 4.253}, "minus_measured": {"volume": 0.75, "a": 0.003, "c": 0.23}, "volume_above_measured_percent": 5.9}, {"method": "optB86b-vdW", "program": "VASP 6.6.1", "values": {"volume": 12.88, "a": 3.977, "c": 4.073}, "minus_measured": {"volume": 0.07, "a": -0.013, "c": 0.05}, "volume_above_measured_percent": 0.6}, {"method": "optB88-vdW", "program": "VASP 6.6.1", "values": {"volume": 13.06, "a": 3.988, "c": 4.105}, "minus_measured": {"volume": 0.25, "a": -0.002, "c": 0.082}, "volume_above_measured_percent": 1.9}, {"method": "PBE+D3", "program": "our DFT code", "values": {"volume": 12.93, "a": 3.973, "c": 4.094}, "minus_measured": {"volume": 0.12, "a": -0.017, "c": 0.071}, "volume_above_measured_percent": 0.9, "vCPU_hours": 0.028, "longest_run": "Our DFT code, PBE+D3 relaxation (5 atoms, 588 k-points, 4 steps): 8 s on 4 vCPUs (AMD EPYC)"}, {"method": "rev-vdW-DF2", "program": "VASP 6.6.1", "values": {"volume": 12.92, "a": 3.979, "c": 4.082}, "minus_measured": {"volume": 0.11, "a": -0.011, "c": 0.059}, "volume_above_measured_percent": 0.9}, {"method": "revPBE+D3", "program": "our DFT code", "values": {"volume": 12.94, "a": 3.975, "c": 4.094}, "minus_measured": {"volume": 0.13, "a": -0.015, "c": 0.071}, "volume_above_measured_percent": 1.0, "vCPU_hours": 0.03, "longest_run": "Our DFT code, revPBE+D3 relaxation (5 atoms, 588 k-points, 4 steps): 12 s on 4 vCPUs (Intel Xeon)"}, {"method": "rVV10", "program": "VASP 6.6.1", "values": {"volume": 13.34, "a": 4.011, "c": 4.146}, "minus_measured": {"volume": 0.53, "a": 0.021, "c": 0.123}, "volume_above_measured_percent": 4.1}, {"method": "vdW-DF-cx", "program": "VASP 6.6.1", "values": {"volume": 12.72, "a": 3.966, "c": 4.043}, "minus_measured": {"volume": -0.09, "a": -0.024, "c": 0.02}, "volume_above_measured_percent": -0.7}, {"method": "vdW-DF2", "program": "VASP 6.6.1", "values": {"volume": 14.19, "a": 4.036, "c": 4.356}, "minus_measured": {"volume": 1.38, "a": 0.046, "c": 0.333}, "volume_above_measured_percent": 10.8}, {"method": "vdW-DF3-opt2", "program": "VASP 6.6.1", "values": {"volume": 12.85, "a": 3.975, "c": 4.066}, "minus_measured": {"volume": 0.04, "a": -0.015, "c": 0.043}, "volume_above_measured_percent": 0.3}], "meta-GGAs": [{"method": "LAK", "program": "VASP 6.6.1", "values": {"volume": 13.44, "a": 3.996, "c": 4.21}, "minus_measured": {"volume": 0.63, "a": 0.006, "c": 0.187}, "volume_above_measured_percent": 5.0}, {"method": "MS2", "program": "VASP 6.6.1", "values": {"volume": 12.84, "a": 3.971, "c": 4.07}, "minus_measured": {"volume": 0.03, "a": -0.019, "c": 0.047}, "volume_above_measured_percent": 0.2}, {"method": "revTPSS", "program": "VASP 6.6.1", "values": {"volume": 12.87, "a": 3.985, "c": 4.051}, "minus_measured": {"volume": 0.06, "a": -0.005, "c": 0.028}, "volume_above_measured_percent": 0.5}, {"method": "r²SCAN", "program": "our DFT code", "values": {"volume": 12.98, "a": 3.972, "c": 4.113}, "minus_measured": {"volume": 0.17, "a": -0.018, "c": 0.09}, "volume_above_measured_percent": 1.3, "vCPU_hours": 0.032, "longest_run": "Our DFT code, r²SCAN relaxation (5 atoms, 128 k-points, 8 steps): 11 s on 4 vCPUs (Intel Xeon)"}, {"method": "r²SCAN", "program": "VASP 6.6.1", "values": {"volume": 12.98, "a": 3.972, "c": 4.114}, "minus_measured": {"volume": 0.17, "a": -0.018, "c": 0.091}, "volume_above_measured_percent": 1.4}, {"method": "r²SCAN", "program": "ABINIT 10.8.3", "values": {"volume": 13.12, "a": 3.983, "c": 4.135}, "minus_measured": {"volume": 0.31, "a": -0.007, "c": 0.112}, "volume_above_measured_percent": 2.4}, {"method": "r²SCAN+D3", "program": "our DFT code", "values": {"volume": 12.8, "a": 3.965, "c": 4.072}, "minus_measured": {"volume": -0.01, "a": -0.025, "c": 0.049}, "volume_above_measured_percent": 0.0, "vCPU_hours": 0.047, "longest_run": "Our DFT code, r²SCAN+D3 relaxation (5 atoms, 588 k-points, 4 steps): 13 s on 4 vCPUs (AMD EPYC)"}, {"method": "r²SCAN+D4", "program": "our DFT code", "values": {"volume": 12.87, "a": 3.967, "c": 4.089}, "minus_measured": {"volume": 0.06, "a": -0.023, "c": 0.066}, "volume_above_measured_percent": 0.5, "vCPU_hours": 0.059, "longest_run": "Our DFT code, r²SCAN+D4 relaxation (5 atoms, 588 k-points, 4 steps): 24 s on 4 vCPUs (Intel Xeon)"}, {"method": "r²SCAN+rVV10", "program": "our DFT code", "values": {"volume": 12.8, "a": 3.967, "c": 4.065}, "minus_measured": {"volume": -0.01, "a": -0.023, "c": 0.042}, "volume_above_measured_percent": -0.1, "vCPU_hours": 0.12, "longest_run": "Our DFT code, r²SCAN+rVV10 relaxation (5 atoms, 128 k-points, 10 steps): 37 s on 4 vCPUs (Intel Xeon)"}, {"method": "SCAN", "program": "VASP 6.6.1", "values": {"volume": 12.96, "a": 3.966, "c": 4.118}, "minus_measured": {"volume": 0.15, "a": -0.024, "c": 0.095}, "volume_above_measured_percent": 1.1}], "hybrid functionals": [{"method": "B3LYP", "program": "our DFT code", "values": {"volume": 13.62, "a": 3.96, "c": 4.343}, "minus_measured": {"volume": 0.81, "a": -0.03, "c": 0.32}, "volume_above_measured_percent": 6.3, "vCPU_hours": 0.15, "longest_run": "Our DFT code, r²SCAN relaxation (5 atoms, 128 k-points, 6 steps): 14 s on 4 vCPUs (Intel Xeon)"}, {"method": "HSE06", "program": "our DFT code", "values": {"volume": 12.91, "a": 3.95, "c": 4.137}, "minus_measured": {"volume": 0.1, "a": -0.04, "c": 0.114}, "volume_above_measured_percent": 0.8, "vCPU_hours": 0.72, "longest_run": "Our DFT code, HSE06 relaxation (5 atoms, 5×5×5 k-mesh, 8 steps): 2.3 min on 16 vCPUs (AMD EPYC)"}, {"method": "HSE06", "program": "VASP 6.6.1", "values": {"volume": 12.93, "a": 3.949, "c": 4.144}, "minus_measured": {"volume": 0.12, "a": -0.041, "c": 0.121}, "volume_above_measured_percent": 0.9}, {"method": "HSE06+D3", "program": "our DFT code", "values": {"volume": 12.39, "a": 3.93, "c": 4.012}, "minus_measured": {"volume": -0.42, "a": -0.06, "c": -0.011}, "volume_above_measured_percent": -3.3, "vCPU_hours": 0.51, "longest_run": "Our DFT code, HSE06+D3 relaxation (5 atoms, 5×5×5 k-mesh, 7 steps): 57 s on 16 vCPUs (AMD EPYC)"}, {"method": "HSEsol", "program": "our DFT code", "values": {"volume": 12.46, "a": 3.931, "c": 4.031}, "minus_measured": {"volume": -0.35, "a": -0.059, "c": 0.008}, "volume_above_measured_percent": -2.8, "vCPU_hours": 0.52, "longest_run": "Our DFT code, HSEsol relaxation (5 atoms, 5×5×5 k-mesh, 10 steps): 79 s on 16 vCPUs (AMD EPYC)"}, {"method": "PBE0", "program": "our DFT code", "values": {"volume": 12.89, "a": 3.951, "c": 4.129}, "minus_measured": {"volume": 0.08, "a": -0.039, "c": 0.106}, "volume_above_measured_percent": 0.6, "vCPU_hours": 0.2, "longest_run": "Our DFT code, PBE0 relaxation (5 atoms, 5×5×5 k-mesh, 5 steps): 28 s on 16 vCPUs (AMD EPYC)"}, {"method": "r²SCAN0", "program": "our DFT code", "values": {"volume": 12.74, "a": 3.946, "c": 4.09}, "minus_measured": {"volume": -0.07, "a": -0.044, "c": 0.067}, "volume_above_measured_percent": -0.6, "vCPU_hours": 0.32, "longest_run": "Our DFT code, r²SCAN0 relaxation (5 atoms, 5×5×5 k-mesh, 8 steps): 46 s on 16 vCPUs (AMD EPYC)"}, {"method": "r²SCANh", "program": "our DFT code", "values": {"volume": 12.9, "a": 3.959, "c": 4.115}, "minus_measured": {"volume": 0.09, "a": -0.031, "c": 0.092}, "volume_above_measured_percent": 0.7, "vCPU_hours": 0.12, "longest_run": "Our DFT code, r²SCAN relaxation (5 atoms, 128 k-points, 6 steps): 14 s on 4 vCPUs (Intel Xeon)"}]}, "without_a_value": [{"methods": ["r²SCAN-L in VASP"], "why": "Our set-up doesn't run it."}, {"methods": ["OFR2 in VASP"], "why": "Our set-up doesn't run it."}]}